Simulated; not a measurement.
{"formula": "BaF2", "space_group": "Fm-3m", "property": "formation and cohesive energy", "units": {"formation energy": "eV per atom", "cohesive energy": "eV per atom"}, "notes": ["A measured enthalpy of formation is usually for about 298 K, and from the elements in their standard states. It includes zero-point motion and the heat that the compound and its elements take up from 0 K, which a calculated formation energy leaves out.", "The measured volume is a single paper's, mostly at room temperature, and other papers' can differ from it by 1 or 2%.", "The starting structure is a measured one from the Crystallography Open Database, with 3 atoms in the primitive cell.", "A method without structure_from relaxed the crystal itself. Its time sums all of its runs on this crystal, with any search of magnetic orders. A method with structure_from starts from that ground state, whose runs its time leaves out, and so does one with relaxed_again_from, which then relaxes the crystal by its own method. Runs on elements and free atoms, which many crystals share, are mostly left out too. Machines differ, so like runs' times can differ severalfold. K-points are counted before symmetry."], "measured": [{"quantity": "enthalpy of formation", "value": -4.176, "conditions": "at 298 K, taken here to be of the form with space group Fm-3m", "source": "quoted by Vasiliu et al., Journal of Physical Chemistry A, 2018"}, {"quantity": "cohesive energy", "value": 5.36, "conditions": "as an enthalpy, which we made from the first enthalpy of formation above and the elements' measured enthalpies of atomisation at 298 K", "source": "for the elements, McBride et al., NASA Glenn Coefficients for Calculating Thermodynamic Properties of Individual Species, 2002; Cox et al., CODATA Key Values for Thermodynamics, 1989", "remark": "Vibrations, and the free atoms' spin–orbit coupling, usually put such a value below the cohesive energy that is calculated without them, most of all with light or with heavy elements."}], "calculated": {"learned potentials": [{"method": "MACE-MPA-0 (a learned potential that was trained on PBE), at its own relaxed structure and not DFT's", "program": "UPET 0.3.1; MACE 0.3.16; ASE 3.30", "values": {"formation energy": -3.847}, "minus_measured": {"formation energy": 0.329}, "vCPU_hours": 0.19, "longest_run": "The learned potentials MACE-MPA-0, PET-MAD, PET-OMat and PET-OMATPES, relaxation in each (14 atoms): 33 s on 4 vCPUs (AMD EPYC)", "time_is_shared_with": ["PET-MAD", "PET-OMATPES", "PET-OMat"]}, {"method": "PET-MAD (a learned potential that was trained on r²SCAN), at its own relaxed structure and not DFT's", "program": "UPET 0.3.1; MACE 0.3.16; ASE 3.30", "values": {"formation energy": -4.218}, "minus_measured": {"formation energy": -0.042}, "vCPU_hours": 0.19, "longest_run": "The learned potentials MACE-MPA-0, PET-MAD, PET-OMat and PET-OMATPES, relaxation in each (14 atoms): 33 s on 4 vCPUs (AMD EPYC)", "time_is_shared_with": ["PET-OMATPES", "PET-OMat", "MACE-MPA-0"]}, {"method": "PET-OMat (a learned potential that was trained on PBE), at its own relaxed structure and not DFT's", "program": "UPET 0.3.1; MACE 0.3.16; ASE 3.30", "values": {"formation energy": -3.86}, "minus_measured": {"formation energy": 0.316}, "vCPU_hours": 0.19, "longest_run": "The learned potentials MACE-MPA-0, PET-MAD, PET-OMat and PET-OMATPES, relaxation in each (14 atoms): 33 s on 4 vCPUs (AMD EPYC)", "time_is_shared_with": ["PET-MAD", "PET-OMATPES", "MACE-MPA-0"]}, {"method": "PET-OMATPES (a learned potential that was trained on r²SCAN), at its own relaxed structure and not DFT's", "program": "UPET 0.3.1; MACE 0.3.16; ASE 3.30", "values": {"formation energy": -4.226}, "minus_measured": {"formation energy": -0.05}, "vCPU_hours": 0.19, "longest_run": "The learned potentials MACE-MPA-0, PET-MAD, PET-OMat and PET-OMATPES, relaxation in each (14 atoms): 33 s on 4 vCPUs (AMD EPYC)", "time_is_shared_with": ["PET-MAD", "PET-OMat", "MACE-MPA-0"]}], "the local density approximation": [{"method": "LDA", "program": "our DFT code", "notes": ["Its PAW files were made for PBE, and in tests two programs' LDA formation energies typically differed by 0.01 eV per atom, and by 0.02 in oxides."], "values": {"formation energy": -4.125}, "minus_measured": {"formation energy": 0.051}, "volume_above_measured_percent": -7.3, "vCPU_hours": 0.01, "longest_run": "Our DFT code, LDA relaxation (3 atoms, 6×6×6 k-mesh, 5 steps): 3 s on 4 vCPUs (Intel Xeon)"}], "GGAs": [{"method": "BLYP", "program": "our DFT code", "values": {"formation energy": -4.033}, "minus_measured": {"formation energy": 0.143}, "volume_above_measured_percent": 5.8, "vCPU_hours": 0.0089, "longest_run": "Our DFT code, BLYP single point (3 atoms, 6×6×6 k-mesh, spin-polarised): 2 s on 4 vCPUs (AMD EPYC)"}, {"method": "PBE", "program": "VASP 6.6.1", "values": {"formation energy": -3.895}, "minus_measured": {"formation energy": 0.281}, "volume_above_measured_percent": 2.3}, {"method": "PBE", "program": "our DFT code", "values": {"formation energy": -3.892}, "minus_measured": {"formation energy": 0.284}, "volume_above_measured_percent": 2.3, "vCPU_hours": 0.023, "longest_run": "Our DFT code, PBE relaxation (3 atoms, 6×6×6 k-mesh, 5 steps): 9 s on 4 vCPUs (Intel Xeon)"}, {"method": "PBEsol", "program": "our DFT code", "values": {"formation energy": -3.906}, "minus_measured": {"formation energy": 0.27}, "volume_above_measured_percent": -3.0, "vCPU_hours": 0.011, "longest_run": "Our DFT code, PBEsol single point (3 atoms, 6×6×6 k-mesh, spin-polarised): 5 s on 4 vCPUs (Intel Xeon)"}, {"method": "PBEsol", "program": "VASP 6.6.1", "values": {"formation energy": -3.908}, "minus_measured": {"formation energy": 0.268}, "volume_above_measured_percent": -3.0}, {"method": "revPBE", "program": "our DFT code", "values": {"formation energy": -3.783}, "minus_measured": {"formation energy": 0.393}, "volume_above_measured_percent": 6.5, "vCPU_hours": 0.019, "longest_run": "Our DFT code, revPBE relaxation (3 atoms, 6×6×6 k-mesh, 6 steps): 11 s on 4 vCPUs (Intel Xeon)"}, {"method": "RPBE", "program": "our DFT code", "values": {"formation energy": -3.793}, "minus_measured": {"formation energy": 0.383}, "volume_above_measured_percent": 7.9, "vCPU_hours": 0.0089, "longest_run": "Our DFT code, RPBE relaxation (3 atoms, 6×6×6 k-mesh, 6 steps): 4 s on 4 vCPUs (AMD EPYC)"}], "GGAs with dispersion forces": [{"method": "BEEF-vdW", "program": "VASP 6.6.1", "values": {"formation energy": -4.067}, "minus_measured": {"formation energy": 0.109}, "volume_above_measured_percent": 5.5}, {"method": "optB86b-vdW", "program": "VASP 6.6.1", "values": {"formation energy": -4.046}, "minus_measured": {"formation energy": 0.13}, "volume_above_measured_percent": -0.8}, {"method": "optB88-vdW", "program": "VASP 6.6.1", "values": {"formation energy": -4.126}, "minus_measured": {"formation energy": 0.05}, "volume_above_measured_percent": -0.2}, {"method": "PBE+D3", "program": "our DFT code", "values": {"formation energy": -3.955}, "minus_measured": {"formation energy": 0.221}, "volume_above_measured_percent": 0.3, "vCPU_hours": 0.02, "longest_run": "Our DFT code, PBE+D3 relaxation (3 atoms, 6×6×6 k-mesh, 4 steps): 7 s on 4 vCPUs (Intel Xeon)"}, {"method": "rev-vdW-DF2", "program": "VASP 6.6.1", "values": {"formation energy": -4.03}, "minus_measured": {"formation energy": 0.146}, "volume_above_measured_percent": -0.4}, {"method": "revPBE+D3", "program": "our DFT code", "values": {"formation energy": -3.898}, "minus_measured": {"formation energy": 0.278}, "volume_above_measured_percent": 2.7, "vCPU_hours": 0.01, "longest_run": "Our DFT code, revPBE+D3 single point (3 atoms, 6×6×6 k-mesh, spin-polarised): 2 s on 4 vCPUs (Intel Xeon)"}, {"method": "rVV10", "program": "VASP 6.6.1", "values": {"formation energy": -4.058}, "minus_measured": {"formation energy": 0.118}, "volume_above_measured_percent": 0.5}, {"method": "vdW-DF-cx", "program": "VASP 6.6.1", "values": {"formation energy": -3.978}, "minus_measured": {"formation energy": 0.198}, "volume_above_measured_percent": -1.4}, {"method": "vdW-DF2", "program": "VASP 6.6.1", "values": {"formation energy": -4.224}, "minus_measured": {"formation energy": -0.048}, "volume_above_measured_percent": 6.1}, {"method": "vdW-DF3-opt2", "program": "VASP 6.6.1", "values": {"formation energy": -4.058}, "minus_measured": {"formation energy": 0.118}, "volume_above_measured_percent": -1.2}, {"method": "BEEF-vdW, with its ensemble's spread", "program": "VASP 6.6.1", "relaxed_again_from": "r²SCAN", "uncertainty_of_the_calculation": {"formation energy": 0.26}, "values": {"formation energy": -4.067}, "minus_measured": {"formation energy": 0.109}}], "meta-GGAs": [{"method": "LAK", "program": "VASP 6.6.1", "values": {"formation energy": -4.276}, "minus_measured": {"formation energy": -0.1}, "volume_above_measured_percent": 1.3}, {"method": "MS2", "program": "VASP 6.6.1", "values": {"formation energy": -3.897}, "minus_measured": {"formation energy": 0.279}, "volume_above_measured_percent": -0.7}, {"method": "revTPSS", "program": "VASP 6.6.1", "notes": ["In our tests this functional took one or more elements, which it isn't run on, to energies that seem too low by over 0.1 eV per atom. A compound could do the same."], "values": {"formation energy": -3.865}, "minus_measured": {"formation energy": 0.311}, "volume_above_measured_percent": 0.4}, {"method": "r²SCAN", "program": "our DFT code", "values": {"formation energy": -4.183, "cohesive energy": 5.45}, "minus_measured": {"formation energy": -0.007, "cohesive energy": 0.09}, "volume_above_measured_percent": -0.3, "vCPU_hours": 0.011, "longest_run": "Our DFT code, r²SCAN single point (3 atoms, 6×6×6 k-mesh, spin-polarised): 3 s on 4 vCPUs (Intel Xeon)"}, {"method": "r²SCAN", "program": "VASP 6.6.1", "values": {"formation energy": -4.194, "cohesive energy": 5.43}, "minus_measured": {"formation energy": -0.018, "cohesive energy": 0.07}, "volume_above_measured_percent": -0.2}, {"method": "r²SCAN", "program": "ABINIT 10.8.3", "notes": ["With this program's PAW files, the formation energies of some oxides, nitrides and fluorides lay 0.04 to 0.07 eV per atom from another program's in tests."], "values": {"formation energy": -4.146}, "minus_measured": {"formation energy": 0.03}, "volume_above_measured_percent": 1.3}, {"method": "r²SCAN+D3", "program": "our DFT code", "values": {"formation energy": -4.217}, "minus_measured": {"formation energy": -0.041}, "volume_above_measured_percent": -1.1, "vCPU_hours": 0.016, "longest_run": "Our DFT code, r²SCAN+D3 single point with band energies (3 atoms, 6×6×6 k-mesh, bands at 11 k-points): 4 s on 4 vCPUs (Intel Xeon)"}, {"method": "r²SCAN+D4", "program": "our DFT code", "values": {"formation energy": -4.211}, "minus_measured": {"formation energy": -0.035}, "volume_above_measured_percent": -0.8, "vCPU_hours": 0.021, "longest_run": "Our DFT code, r²SCAN+D4 single point (3 atoms, 6×6×6 k-mesh, spin-polarised): 8 s on 4 vCPUs (Intel Xeon)"}, {"method": "r²SCAN+rVV10", "program": "our DFT code", "values": {"formation energy": -4.222, "cohesive energy": 5.56}, "minus_measured": {"formation energy": -0.046, "cohesive energy": 0.2}, "volume_above_measured_percent": -1.8, "vCPU_hours": 0.038, "longest_run": "Our DFT code, r²SCAN+rVV10 single point (3 atoms, 6×6×6 k-mesh, spin-polarised): 16 s on 4 vCPUs (Intel Xeon)"}, {"method": "r²SCAN-L", "program": "VASP 6.6.1", "notes": ["In our tests this functional took one or more elements, which it isn't run on, to energies that seem too low by over 0.1 eV per atom. A compound could do the same."], "values": {"formation energy": -4.027}, "minus_measured": {"formation energy": 0.149}, "volume_above_measured_percent": -0.6}, {"method": "SCAN", "program": "VASP 6.6.1", "values": {"formation energy": -4.207}, "minus_measured": {"formation energy": -0.031}, "volume_above_measured_percent": -1.0}], "hybrid functionals": [{"method": "B3LYP", "program": "our DFT code", "values": {"formation energy": -4.21}, "minus_measured": {"formation energy": -0.034}, "volume_above_measured_percent": 3.2, "vCPU_hours": 0.099, "longest_run": "Our DFT code, B3LYP relaxation (3 atoms, 4×4×4 k-mesh, 4 steps): 15 s on 16 vCPUs (Intel Xeon)"}, {"method": "HSE06", "program": "our DFT code", "values": {"formation energy": -4.043}, "minus_measured": {"formation energy": 0.133}, "volume_above_measured_percent": 0.4, "vCPU_hours": 0.21, "longest_run": "Our DFT code, HSE06 relaxation (3 atoms, 4×4×4 k-mesh, 4 steps): 25 s on 16 vCPUs (Intel Xeon)"}, {"method": "HSE06", "program": "VASP 6.6.1", "values": {"formation energy": -4.042}, "minus_measured": {"formation energy": 0.134}, "volume_above_measured_percent": 0.4}, {"method": "HSE06+D3", "program": "our DFT code", "values": {"formation energy": -4.125}, "minus_measured": {"formation energy": 0.051}, "volume_above_measured_percent": -2.5, "vCPU_hours": 0.23, "longest_run": "Our DFT code, HSE06+D3 relaxation (3 atoms, 4×4×4 k-mesh, 4 steps): 37 s on 16 vCPUs (Intel Xeon)"}, {"method": "HSEsol", "program": "our DFT code", "values": {"formation energy": -4.072}, "minus_measured": {"formation energy": 0.104}, "volume_above_measured_percent": -3.5, "vCPU_hours": 0.19, "longest_run": "Our DFT code, HSEsol relaxation (3 atoms, 4×4×4 k-mesh, 5 steps): 34 s on 16 vCPUs (Intel Xeon)"}, {"method": "PBE0", "program": "our DFT code", "values": {"formation energy": -4.068}, "minus_measured": {"formation energy": 0.108}, "volume_above_measured_percent": 0.2, "vCPU_hours": 0.11, "longest_run": "Our DFT code, PBE0 relaxation (3 atoms, 4×4×4 k-mesh, 4 steps): 14 s on 16 vCPUs (Intel Xeon)"}, {"method": "r²SCAN0", "program": "our DFT code", "values": {"formation energy": -4.276}, "minus_measured": {"formation energy": -0.1}, "volume_above_measured_percent": -1.2, "vCPU_hours": 0.21, "longest_run": "Our DFT code, r²SCAN0 relaxation (3 atoms, 4×4×4 k-mesh, 4 steps): 36 s on 16 vCPUs (Intel Xeon)"}, {"method": "r²SCANh", "program": "our DFT code", "values": {"formation energy": -4.222}, "minus_measured": {"formation energy": -0.046}, "volume_above_measured_percent": -0.6, "vCPU_hours": 0.071, "longest_run": "Our DFT code, r²SCANh relaxation (3 atoms, 4×4×4 k-mesh, 4 steps): 7 s on 16 vCPUs (Intel Xeon)"}], "the RPA": [{"method": "RPA", "program": "VASP 6.6.1", "structure_from": "r²SCAN", "uncertainty_of_the_calculation": {"formation energy": 0.03, "cohesive energy": 0.05}, "notes": ["The RPA's orbitals, r²SCAN's and not PBEsol's, were chosen here partly because they matched measured energies and volumes slightly better, in tests that may have included this crystal."], "values": {"formation energy": -4.13, "cohesive energy": 5.21}, "minus_measured": {"formation energy": 0.05, "cohesive energy": -0.15}}], "quantum Monte Carlo and coupled clusters": [{"method": "AFQMC", "program": "Our DFT code; VASP 6.6.1", "structure_from": "r²SCAN", "uncertainty_of_the_calculation": {"cohesive energy": 0.08}, "notes": ["Our DFT code calculated the energy by auxiliary-field quantum Monte Carlo (AFQMC) for the structure that r²SCAN relaxed, in a supercell of 6 atoms at one k-point, with a basis made from PBEsol's orbitals. VASP carried it to the infinite crystal by the random-phase approximation (RPA) on Hartree–Fock orbitals."], "values": {"cohesive energy": 5.36}, "minus_measured": {"cohesive energy": 0.0}}, {"method": "diffusion Monte Carlo", "program": "QMCPACK 4.4.0; Quantum ESPRESSO 7.5", "structure_from": "r²SCAN", "uncertainty_of_the_calculation": {"cohesive energy": 0.09}, "values": {"cohesive energy": 5.37}, "minus_measured": {"cohesive energy": 0.01}}]}, "without_a_value": [{"methods": ["AM05 in VASP"], "why": "It ran, and gave no value of this that we count. Its report says: Elemental F couldn't be calculated in AM05, so there is no formation energy."}, {"methods": ["OFR2 in VASP"], "why": "Our set-up doesn't run it."}]}